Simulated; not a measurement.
{"formula": "Na2Ti6O13", "space_group": "C2/m", "property": "formation and cohesive energy", "units": {"formation energy": "eV per atom", "cohesive energy": "eV per atom"}, "notes": ["A measured enthalpy of formation is usually for about 298 K, and from the elements in their standard states. It includes zero-point motion and the heat that the compound and its elements take up from 0 K, which a calculated formation energy leaves out.", "The measured volume is a single paper's, mostly at room temperature, and other papers' can differ from it by 1 or 2%.", "The starting structure is a measured one from the Crystallography Open Database, with 21 atoms in the primitive cell.", "A method without structure_from relaxed the crystal itself. Its time sums all of its runs on this crystal, with any search of magnetic orders. A method with structure_from starts from that ground state, whose runs its time leaves out, and so does one with relaxed_again_from, which then relaxes the crystal by its own method. Runs on elements and free atoms, which many crystals share, are mostly left out too. Machines differ, so like runs' times can differ severalfold. K-points are counted before symmetry."], "measured": [{"quantity": "enthalpy of formation", "value": -3.12, "conditions": "at 298 K, by solution calorimetry, taken here to be of the form with space group C2/m", "source": "Bennington and Brown, Bureau of Mines Report of Investigations 7778, 1973"}, {"quantity": "cohesive energy", "value": 6.23, "conditions": "as an enthalpy, which we made from the first enthalpy of formation above and the elements' measured enthalpies of atomisation at 298 K", "source": "for the elements, Cox et al., CODATA Key Values for Thermodynamics, 1989", "remark": "Vibrations, and the free atoms' spin–orbit coupling, usually put such a value below the cohesive energy that is calculated without them, most of all with light or with heavy elements."}], "calculated": {"the local density approximation": [{"method": "LDA", "program": "our DFT code", "notes": ["Its PAW files were made for PBE, and in tests two programs' LDA formation energies typically differed by 0.01 eV per atom, and by 0.02 in oxides."], "values": {"formation energy": -3.213}, "minus_measured": {"formation energy": -0.093}, "volume_above_measured_percent": -3.9, "vCPU_hours": 0.13, "longest_run": "Our DFT code, LDA single point (21 atoms, 160 k-points): 16 s on 4 vCPUs (AMD EPYC)"}], "GGAs": [{"method": "BLYP", "program": "our DFT code", "values": {"formation energy": -3.043}, "minus_measured": {"formation energy": 0.077}, "volume_above_measured_percent": 4.9, "vCPU_hours": 0.12, "longest_run": "Our DFT code, BLYP single point (21 atoms, 48 k-points, spin-polarised): 18 s on 4 vCPUs (AMD EPYC)"}, {"method": "PBE", "program": "VASP 6.6.1", "values": {"formation energy": -2.904}, "minus_measured": {"formation energy": 0.216}, "volume_above_measured_percent": 2.4}, {"method": "PBE", "program": "our DFT code", "values": {"formation energy": -2.898}, "minus_measured": {"formation energy": 0.222}, "volume_above_measured_percent": 2.4, "vCPU_hours": 0.11, "longest_run": "Our DFT code, PBE single point (21 atoms, 48 k-points, spin-polarised): 15 s on 4 vCPUs (AMD EPYC)"}, {"method": "PBEsol", "program": "our DFT code", "values": {"formation energy": -2.967}, "minus_measured": {"formation energy": 0.153}, "volume_above_measured_percent": -0.7, "vCPU_hours": 0.12, "longest_run": "Our DFT code, PBEsol single point (21 atoms, 150 k-points): 17 s on 4 vCPUs (AMD EPYC)"}, {"method": "PBEsol", "program": "VASP 6.6.1", "values": {"formation energy": -2.977}, "minus_measured": {"formation energy": 0.143}, "volume_above_measured_percent": -0.8}, {"method": "revPBE", "program": "our DFT code", "values": {"formation energy": -2.76}, "minus_measured": {"formation energy": 0.36}, "volume_above_measured_percent": 4.7, "vCPU_hours": 0.11, "longest_run": "Our DFT code, revPBE single point (21 atoms, 144 k-points): 17 s on 4 vCPUs (AMD EPYC)"}, {"method": "RPBE", "program": "our DFT code", "values": {"formation energy": -2.75}, "minus_measured": {"formation energy": 0.37}, "volume_above_measured_percent": 5.3, "vCPU_hours": 0.13, "longest_run": "Our DFT code, RPBE single point (21 atoms, 144 k-points): 18 s on 4 vCPUs (AMD EPYC)"}], "GGAs with dispersion forces": [{"method": "BEEF-vdW", "program": "VASP 6.6.1", "values": {"formation energy": -2.91}, "minus_measured": {"formation energy": 0.21}, "volume_above_measured_percent": 3.0}, {"method": "optB86b-vdW", "program": "VASP 6.6.1", "values": {"formation energy": -3.074}, "minus_measured": {"formation energy": 0.046}, "volume_above_measured_percent": 0.3}, {"method": "optB88-vdW", "program": "VASP 6.6.1", "values": {"formation energy": -3.162}, "minus_measured": {"formation energy": -0.042}, "volume_above_measured_percent": 0.9}, {"method": "PBE+D3", "program": "our DFT code", "values": {"formation energy": -2.915}, "minus_measured": {"formation energy": 0.205}, "volume_above_measured_percent": 0.0, "vCPU_hours": 0.15, "longest_run": "Our DFT code, PBE+D3 single point (21 atoms, 150 k-points): 17 s on 4 vCPUs (AMD EPYC)"}, {"method": "rev-vdW-DF2", "program": "VASP 6.6.1", "values": {"formation energy": -3.061}, "minus_measured": {"formation energy": 0.059}, "volume_above_measured_percent": 0.6}, {"method": "revPBE+D3", "program": "our DFT code", "values": {"formation energy": -2.804}, "minus_measured": {"formation energy": 0.316}, "volume_above_measured_percent": 0.0, "vCPU_hours": 0.11, "longest_run": "Our DFT code, revPBE+D3 single point with band energies (21 atoms, 48 k-points, bands at 29 k-points): 18 s on 4 vCPUs (AMD EPYC)"}, {"method": "rVV10", "program": "VASP 6.6.1", "values": {"formation energy": -3.083}, "minus_measured": {"formation energy": 0.037}, "volume_above_measured_percent": 2.6}, {"method": "vdW-DF-cx", "program": "VASP 6.6.1", "values": {"formation energy": -3.018}, "minus_measured": {"formation energy": 0.102}, "volume_above_measured_percent": -0.2}, {"method": "vdW-DF2", "program": "VASP 6.6.1", "values": {"formation energy": -3.214}, "minus_measured": {"formation energy": -0.094}, "volume_above_measured_percent": 5.9}, {"method": "vdW-DF3-opt2", "program": "VASP 6.6.1", "values": {"formation energy": -3.094}, "minus_measured": {"formation energy": 0.026}, "volume_above_measured_percent": 0.1}], "meta-GGAs": [{"method": "LAK", "program": "VASP 6.6.1", "notes": ["Its formation energy is from bcc Na (space group Im-3m), ω-Ti (space group P6/mmm, ferrimagnetic in LAK, unlike the real metal; LAK puts this form 16 meV per atom lower than hcp Ti) and O₂ molecules."], "values": {"formation energy": -3.19}, "minus_measured": {"formation energy": -0.07}, "volume_above_measured_percent": 1.4}, {"method": "MS2", "program": "VASP 6.6.1", "values": {"formation energy": -3.018}, "minus_measured": {"formation energy": 0.102}, "volume_above_measured_percent": -0.1}, {"method": "revTPSS", "program": "VASP 6.6.1", "notes": ["In our tests this functional took one or more elements, which it isn't run on, to energies that seem too low by over 0.1 eV per atom. A compound could do the same."], "values": {"formation energy": -2.921}, "minus_measured": {"formation energy": 0.199}, "volume_above_measured_percent": 1.2}, {"method": "r²SCAN", "program": "our DFT code", "notes": ["Its formation energy is from bcc Na (space group Im-3m), ω-Ti (space group P6/mmm, lower in r²SCAN than its usual form) and O₂ molecules."], "values": {"formation energy": -3.157, "cohesive energy": 6.36}, "minus_measured": {"formation energy": -0.037, "cohesive energy": 0.13}, "volume_above_measured_percent": -0.1, "vCPU_hours": 0.16, "longest_run": "Our DFT code, r²SCAN relaxation (21 atoms, 48 k-points, 6 steps): 33 s on 4 vCPUs (Intel Xeon Platinum 8488C)"}, {"method": "r²SCAN", "program": "VASP 6.6.1", "notes": ["Its formation energy is from bcc Na (space group Im-3m), ω-Ti (space group P6/mmm, lower in r²SCAN than its usual form) and O₂ molecules."], "values": {"formation energy": -3.174, "cohesive energy": 6.35}, "minus_measured": {"formation energy": -0.054, "cohesive energy": 0.12}, "volume_above_measured_percent": -0.3}, {"method": "r²SCAN", "program": "ABINIT 10.8.3", "notes": ["Its formation energy is from bcc Na (space group Im-3m), ω-Ti (space group P6/mmm, lower in r²SCAN than its usual form) and O₂ molecules.", "With this program's PAW files, the formation energies of some oxides, nitrides and fluorides lay 0.04 to 0.07 eV per atom from another program's in tests."], "values": {"formation energy": -3.145}, "minus_measured": {"formation energy": -0.025}, "volume_above_measured_percent": 0.5}, {"method": "r²SCAN+D3", "program": "our DFT code", "values": {"formation energy": -3.168}, "minus_measured": {"formation energy": -0.048}, "volume_above_measured_percent": -1.2, "vCPU_hours": 0.14, "longest_run": "Our DFT code, r²SCAN+D3 single point (21 atoms, 48 k-points, spin-polarised): 18 s on 4 vCPUs (AMD EPYC)"}, {"method": "r²SCAN+D4", "program": "our DFT code", "values": {"formation energy": -3.2}, "minus_measured": {"formation energy": -0.08}, "volume_above_measured_percent": -0.8, "vCPU_hours": 0.19, "longest_run": "Our DFT code, r²SCAN+D4 single point with band energies (21 atoms, 48 k-points, bands at 90 k-points): 19 s on 16 vCPUs (Intel Xeon)"}, {"method": "r²SCAN+rVV10", "program": "our DFT code", "values": {"formation energy": -3.196, "cohesive energy": 6.47}, "minus_measured": {"formation energy": -0.076, "cohesive energy": 0.24}, "volume_above_measured_percent": -1.0, "vCPU_hours": 0.12, "longest_run": "Our DFT code, r²SCAN+rVV10 single point (21 atoms, 150 k-points): 24 s on 4 vCPUs (Intel Xeon 6975P-C)", "notes_on_the_results": {"notes": ["Its formation energy is from bcc Na (space group Im-3m), ω-Ti (space group P6/mmm, lower in r²SCAN+rVV10 than its usual form) and O₂ molecules."]}}, {"method": "SCAN", "program": "VASP 6.6.1", "notes": ["Its formation energy is from bcc Na (space group Im-3m), ω-Ti (space group P6/mmm, ferrimagnetic in SCAN, unlike the real metal; SCAN puts this form 27 meV per atom lower than hcp Ti) and O₂ molecules."], "values": {"formation energy": -3.202}, "minus_measured": {"formation energy": -0.082}, "volume_above_measured_percent": -0.8}], "hybrid functionals": [{"method": "HSE06", "program": "our DFT code", "values": {"formation energy": -3.036}, "minus_measured": {"formation energy": 0.084}, "volume_above_measured_percent": -0.7, "vCPU_hours": 0.47, "longest_run": "Our DFT code, HSE06 relaxation (21 atoms, 15 k-points, 7 steps): 37 s on 16 vCPUs (AMD EPYC)", "notes_on_the_results": {"notes": ["Its formation energy is from bcc Na (space group Im-3m), ω-Ti (space group P6/mmm, ferrimagnetic in the lowest state that our search found in HSE06, unlike the real metal; HSE06 puts this form 38 meV per atom lower than hcp Ti) and O₂ molecules."]}}, {"method": "HSE06", "program": "VASP 6.6.1", "values": {"formation energy": -3.042}, "minus_measured": {"formation energy": 0.078}, "volume_above_measured_percent": -0.7, "notes_on_the_results": {"notes": ["Its formation energy is from bcc Na (space group Im-3m), ω-Ti (space group P6/mmm, antiferromagnetic in the lowest state that our search found in HSE06, unlike the real metal; HSE06 puts this form 54 meV per atom lower than hcp Ti) and O₂ molecules."]}}, {"method": "HSE06+D3", "program": "our DFT code", "values": {"formation energy": -3.03}, "minus_measured": {"formation energy": 0.09}, "volume_above_measured_percent": -3.3, "vCPU_hours": 0.41, "longest_run": "Our DFT code, HSE06+D3 relaxation (21 atoms, 15 k-points, 7 steps): 26 s on 16 vCPUs (AMD EPYC)", "notes_on_the_results": {"notes": ["Its formation energy is from bcc Na (space group Im-3m), ω-Ti (space group P6/mmm, ferrimagnetic in the lowest state that our search found in HSE06+D3, unlike the real metal; HSE06+D3 puts this form 37 meV per atom lower than hcp Ti) and O₂ molecules."]}}, {"method": "HSEsol", "program": "our DFT code", "values": {"formation energy": -3.114}, "minus_measured": {"formation energy": 0.006}, "volume_above_measured_percent": -2.7, "vCPU_hours": 1.6, "longest_run": "Our DFT code, HSEsol relaxation (21 atoms, 15 k-points, 6 steps): 4.1 min on 16 vCPUs (AMD EPYC)", "notes_on_the_results": {"notes": ["Its formation energy is from bcc Na (space group Im-3m), ω-Ti (space group P6/mmm, ferrimagnetic in the lowest state that our search found in HSEsol, unlike the real metal; HSEsol puts this form 27 meV per atom lower than hcp Ti) and O₂ molecules."]}}, {"method": "r²SCAN0", "program": "our DFT code", "values": {"formation energy": -3.209}, "minus_measured": {"formation energy": -0.089}, "volume_above_measured_percent": -2.0, "vCPU_hours": 0.78, "longest_run": "Our DFT code, r²SCAN0 single point with band energies (21 atoms, 25 k-points, bands at 8 k-points): 66 s on 16 vCPUs (Intel Xeon)", "notes_on_the_results": {"notes": ["Its formation energy is from bcc Na (space group Im-3m), ω-Ti (space group P6/mmm, ferrimagnetic in the lowest state that our search found in r²SCAN0, unlike the real metal; r²SCAN0 puts this form 99 meV per atom lower than hcp Ti) and O₂ molecules."]}}]}, "without_a_value": [{"methods": ["AM05 in VASP"], "why": "It ran, and gave no value of this that we count. Its report says: Elemental O couldn't be calculated in AM05, so there is no formation energy."}, {"methods": ["r²SCAN-L in VASP"], "why": "Our set-up doesn't run it."}, {"methods": ["OFR2 in VASP"], "why": "Our set-up doesn't run it."}]}